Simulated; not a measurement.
{"formula": "CuCrO2", "space_group": "R-3m", "property": "heat capacity and entropy", "units": {"heat capacity": "J/(K·mol of atoms)"}, "notes": ["A measured heat capacity is at constant pressure, and so tends to lie above one at constant volume. It also includes any share of the spins and of the conduction electrons.", "The starting structure is a measured one from the Crystallography Open Database, with 4 atoms in the primitive cell.", "The ground states with a U are in r²SCAN+U (U = 1 eV on Cr).", "Each ground state has the lowest of a few collinear magnetic orders, which needn't be the real crystal's.", "A method without structure_from relaxed the crystal itself. Its time sums all of its runs on this crystal, with any search of magnetic orders. A method with structure_from starts from that ground state, whose runs its time leaves out, and so does one with relaxed_again_from, which then relaxes the crystal by its own method. Runs on elements and free atoms, which many crystals share, are mostly left out too. Machines differ, so like runs' times can differ severalfold. K-points are counted before symmetry."], "measured": [{"quantity": "heat capacity", "value": 19.13, "conditions": "at 298 K, by differential scanning calorimetry", "source": "Schorne-Pinto et al., Thermochimica Acta, 2019"}], "calculated": {"learned potentials": [{"method": "PET-OMat, harmonic, at constant volume, on a structure that the potential relaxed and DFT didn't, at 298 K", "program": "the learned potential PET-OMat", "relaxed_again_from": "r²SCAN+U", "calculation": "harmonic phonons in a learned potential", "values": {"heat capacity": 18.8}, "minus_measured": {"heat capacity": -0.3}, "vCPU_hours": 0.02, "longest_run": "phonopy, phonon spectrum and thermal properties from given force constants (4 atoms): 1 s on 4 vCPUs (AMD EPYC)"}, {"method": "PET-OMat, quasi-harmonic to first order, at constant pressure, on a structure that the potential relaxed and DFT didn't, at 300 K", "program": "the learned potential PET-OMat", "relaxed_again_from": "r²SCAN+U", "calculation": "quasi-harmonic phonons in a learned potential", "values": {"heat capacity": 19.0}, "minus_measured": {"heat capacity": -0.1}, "vCPU_hours": 0.052, "longest_run": "The learned potential PET-OMat, relaxation, and quasi-harmonic phonons in supercells (4-atom unit cell): 38 s on 4 vCPUs (Intel Xeon)"}], "GGAs": [{"method": "PBEsol, harmonic, at constant volume, at 298 K, on the crystal relaxed again in that", "program": "dft", "relaxed_again_from": "r²SCAN+U", "calculation": "harmonic phonons", "magnetic_order_of_its_ground_state": "antiferromagnetic", "values": {"heat capacity": 18.8}, "minus_measured": {"heat capacity": -0.3}, "vCPU_hours": 18, "longest_run": "PBEsol single point (48 atoms, 48 k-points, spin-polarised): 4.5 min on 16 vCPUs (Intel Xeon)"}, {"method": "PBEsol, quasi-harmonic to first order, at constant pressure, with the electrons' part, if any, at 300 K, on the crystal relaxed again in that", "program": "The DFT code; the learned potential PET-OMat", "relaxed_again_from": "r²SCAN+U", "calculation": "quasi-harmonic phonons", "magnetic_order_of_its_ground_state": "antiferromagnetic", "notes": ["Learned potentials only chose its wavevectors and screened its stability."], "values": {"heat capacity": 19.0}, "minus_measured": {"heat capacity": -0.1}, "vCPU_hours": 23, "longest_run": "PBEsol single point (24 atoms, 96 k-points, spin-polarised): 2.2 min on 16 vCPUs (Intel Xeon)"}], "functionals with a Hubbard U": [{"method": "r²SCAN+U, harmonic, at constant volume, at 298 K", "program": "dft", "structure_from": "r²SCAN+U", "calculation": "harmonic phonons", "magnetic_order_of_its_ground_state": "antiferromagnetic", "values": {"heat capacity": 18.5}, "minus_measured": {"heat capacity": -0.6}, "vCPU_hours": 19, "longest_run": "r²SCAN+U single point (48 atoms, 48 k-points, spin-polarised): 4.3 min on 16 vCPUs (AMD EPYC)"}, {"method": "r²SCAN+U, quasi-harmonic to first order, at constant pressure, with the electrons' part, if any, at 300 K", "program": "The DFT code; the learned potential PET-OMat", "structure_from": "r²SCAN+U", "calculation": "quasi-harmonic phonons", "magnetic_order_of_its_ground_state": "antiferromagnetic", "notes": ["Learned potentials only chose its wavevectors and screened its stability."], "caution": "Some of these results are doubtful; see the notes after them.", "values": {"heat capacity": 18.7}, "minus_measured": {"heat capacity": -0.4}, "vCPU_hours": 19, "longest_run": "r²SCAN+U single point (32 atoms, 72 k-points, spin-polarised): 3.2 min on 16 vCPUs (Intel Xeon)", "notes_on_the_results": {"notes": ["At 100 K these wavevectors give 1.1, which may be far off, since they stand poorly for the lowest modes."]}}]}, "without_a_value": [{"methods": ["quasi-harmonic phonons in a learned potential (potential: PET-MAD)", "harmonic phonons in a learned potential (potential: PET-MAD)"], "why": "Our set-up doesn't run it: PET-MAD learned from calculations without spin."}, {"methods": ["quasi-harmonic phonons in a learned potential (potential: PET-OMAD)", "harmonic phonons in a learned potential (potential: PET-OMAD)"], "why": "Our set-up doesn't run it: PET-OMAD learned from calculations without spin."}]}